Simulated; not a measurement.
{"formula": "NaNO2", "space_group": "Imm2", "property": "cell", "units": {"volume": "Å³ per atom", "a": "Å", "b": "Å", "c": "Å"}, "notes": ["The measured volume is a single paper's, mostly at room temperature, and other papers' can differ from it by 1 or 2%.", "A calculated cell leaves out zero-point and thermal expansion, unless its method names them.", "The starting structure is a measured one from the Crystallography Open Database, with 4 atoms in the primitive cell.", "A method without structure_from relaxed the crystal itself. Its time sums all of its runs on this crystal, with any search of magnetic orders. A method with structure_from starts from that ground state, whose runs its time leaves out, and so does one with relaxed_again_from, which then relaxes the crystal by its own method. Runs on elements and free atoms, which many crystals share, are mostly left out too. Machines differ, so like runs' times can differ severalfold. K-points are counted before symmetry."], "measured": [{"quantity": "volume", "value": 13.0, "conditions": "at 30 K", "source": "Gohda et al., Acta Crystallographica B, 2000; COD 2101996"}, {"quantity": "a", "value": 3.502, "conditions": "at 30 K", "source": "Gohda et al., Acta Crystallographica B, 2000; COD 2101996"}, {"quantity": "b", "value": 5.379, "conditions": "at 30 K", "source": "Gohda et al., Acta Crystallographica B, 2000; COD 2101996"}, {"quantity": "c", "value": 5.521, "conditions": "at 30 K", "source": "Gohda et al., Acta Crystallographica B, 2000; COD 2101996"}], "calculated": {"the local density approximation": [{"method": "LDA", "program": "our DFT code", "values": {"volume": 12.06, "a": 3.384, "b": 5.308, "c": 5.373}, "minus_measured": {"volume": -0.94, "a": -0.118, "b": -0.071, "c": -0.148}, "volume_above_measured_percent": -7.2, "vCPU_hours": 0.029, "longest_run": "Our DFT code, LDA relaxation (4 atoms, 180 k-points, 6 steps): 5 s on 4 vCPUs (AMD EPYC)"}], "GGAs": [{"method": "AM05", "program": "VASP 6.6.1", "values": {"volume": 14.02, "a": 3.668, "b": 5.459, "c": 5.601}, "minus_measured": {"volume": 1.02, "a": 0.166, "b": 0.08, "c": 0.08}, "volume_above_measured_percent": 7.8}, {"method": "BLYP", "program": "our DFT code", "values": {"volume": 14.35, "a": 3.698, "b": 5.491, "c": 5.654}, "minus_measured": {"volume": 1.35, "a": 0.196, "b": 0.112, "c": 0.133}, "volume_above_measured_percent": 10.4, "vCPU_hours": 0.037, "longest_run": "Our DFT code, BLYP relaxation (4 atoms, 180 k-points, 10 steps): 8 s on 4 vCPUs (AMD EPYC)"}, {"method": "PBE", "program": "our DFT code", "values": {"volume": 14.07, "a": 3.66, "b": 5.475, "c": 5.617}, "minus_measured": {"volume": 1.07, "a": 0.158, "b": 0.096, "c": 0.096}, "volume_above_measured_percent": 8.2, "vCPU_hours": 0.033, "longest_run": "Our DFT code, PBE relaxation (4 atoms, 180 k-points, 11 steps): 8 s on 4 vCPUs (AMD EPYC)"}, {"method": "PBEsol", "program": "our DFT code", "values": {"volume": 13.32, "a": 3.562, "b": 5.412, "c": 5.527}, "minus_measured": {"volume": 0.32, "a": 0.06, "b": 0.033, "c": 0.006}, "volume_above_measured_percent": 2.5, "vCPU_hours": 0.03, "longest_run": "Our DFT code, PBEsol relaxation (4 atoms, 180 k-points, 6 steps): 4 s on 4 vCPUs (AMD EPYC)"}, {"method": "revPBE", "program": "our DFT code", "values": {"volume": 15.28, "a": 3.821, "b": 5.578, "c": 5.737}, "minus_measured": {"volume": 2.28, "a": 0.319, "b": 0.199, "c": 0.216}, "volume_above_measured_percent": 17.6, "vCPU_hours": 0.04, "longest_run": "Our DFT code, revPBE relaxation (4 atoms, 180 k-points, 13 steps): 10 s on 4 vCPUs (AMD EPYC)"}, {"method": "RPBE", "program": "our DFT code", "values": {"volume": 15.4, "a": 3.831, "b": 5.586, "c": 5.755}, "minus_measured": {"volume": 2.4, "a": 0.329, "b": 0.207, "c": 0.234}, "volume_above_measured_percent": 18.4, "vCPU_hours": 0.042, "longest_run": "Our DFT code, RPBE relaxation (4 atoms, 180 k-points, 14 steps): 11 s on 4 vCPUs (AMD EPYC)"}, {"method": "PBEsol, at 300 K with vibrations, on the crystal relaxed again in that", "program": "Our DFT code; the learned potential PET-OMAD; the learned potential PET-MAD; the learned potential PET-OMat", "relaxed_again_from": "r²SCAN", "calculation": "quasi-harmonic phonons", "notes": ["Learned potentials only chose its wavevectors and screened its stability."], "values": {"volume": 14.03}, "details": {"volume": "and 13.32 without them"}, "minus_measured": {"volume": 1.03}, "vCPU_hours": 0.45, "longest_run": "Our DFT code, PBEsol single point (8 atoms, 224 k-points): 9 s on 4 vCPUs (Intel Xeon)"}], "GGAs with dispersion forces": [{"method": "BEEF-vdW", "program": "VASP 6.6.1", "values": {"volume": 14.1, "a": 3.631, "b": 5.495, "c": 5.652}, "minus_measured": {"volume": 1.1, "a": 0.129, "b": 0.116, "c": 0.131}, "volume_above_measured_percent": 8.4}, {"method": "optB86b-vdW", "program": "VASP 6.6.1", "values": {"volume": 13.19, "a": 3.504, "b": 5.436, "c": 5.539}, "minus_measured": {"volume": 0.19, "a": 0.002, "b": 0.057, "c": 0.018}, "volume_above_measured_percent": 1.5}, {"method": "optB88-vdW", "program": "VASP 6.6.1", "values": {"volume": 13.08, "a": 3.491, "b": 5.425, "c": 5.526}, "minus_measured": {"volume": 0.08, "a": -0.011, "b": 0.046, "c": 0.005}, "volume_above_measured_percent": 0.6}, {"method": "PBE+D3", "program": "our DFT code", "values": {"volume": 13.33, "a": 3.537, "b": 5.437, "c": 5.546}, "minus_measured": {"volume": 0.33, "a": 0.035, "b": 0.058, "c": 0.025}, "volume_above_measured_percent": 2.5, "vCPU_hours": 0.032, "longest_run": "Our DFT code, PBE+D3 relaxation (4 atoms, 180 k-points, 6 steps): 4 s on 4 vCPUs (AMD EPYC)"}, {"method": "rev-vdW-DF2", "program": "VASP 6.6.1", "values": {"volume": 13.28, "a": 3.523, "b": 5.434, "c": 5.547}, "minus_measured": {"volume": 0.28, "a": 0.021, "b": 0.055, "c": 0.026}, "volume_above_measured_percent": 2.1}, {"method": "revPBE+D3", "program": "our DFT code", "values": {"volume": 13.67, "a": 3.561, "b": 5.488, "c": 5.598}, "minus_measured": {"volume": 0.67, "a": 0.059, "b": 0.109, "c": 0.077}, "volume_above_measured_percent": 5.2, "vCPU_hours": 0.034, "longest_run": "Our DFT code, revPBE+D3 relaxation (4 atoms, 180 k-points, 6 steps): 5 s on 4 vCPUs (AMD EPYC)"}, {"method": "rVV10", "program": "VASP 6.6.1", "values": {"volume": 13.03, "a": 3.492, "b": 5.412, "c": 5.516}, "minus_measured": {"volume": 0.03, "a": -0.01, "b": 0.033, "c": -0.005}, "volume_above_measured_percent": 0.2}, {"method": "vdW-DF-cx", "program": "VASP 6.6.1", "values": {"volume": 13.69, "a": 3.58, "b": 5.467, "c": 5.594}, "minus_measured": {"volume": 0.69, "a": 0.078, "b": 0.088, "c": 0.073}, "volume_above_measured_percent": 5.3}, {"method": "vdW-DF2", "program": "VASP 6.6.1", "values": {"volume": 13.54, "a": 3.541, "b": 5.475, "c": 5.586}, "minus_measured": {"volume": 0.54, "a": 0.039, "b": 0.096, "c": 0.065}, "volume_above_measured_percent": 4.1}, {"method": "vdW-DF3-opt2", "program": "VASP 6.6.1", "values": {"volume": 13.04, "a": 3.491, "b": 5.416, "c": 5.519}, "minus_measured": {"volume": 0.04, "a": -0.011, "b": 0.037, "c": -0.002}, "volume_above_measured_percent": 0.3}], "meta-GGAs": [{"method": "LAK", "program": "VASP 6.6.1", "values": {"volume": 12.44, "a": 3.414, "b": 5.34, "c": 5.458}, "minus_measured": {"volume": -0.56, "a": -0.088, "b": -0.039, "c": -0.063}, "volume_above_measured_percent": -4.3}, {"method": "MS2", "program": "VASP 6.6.1", "values": {"volume": 13.08, "a": 3.527, "b": 5.382, "c": 5.514}, "minus_measured": {"volume": 0.08, "a": 0.025, "b": 0.003, "c": -0.007}, "volume_above_measured_percent": 0.6}, {"method": "revTPSS", "program": "VASP 6.6.1", "values": {"volume": 13.84, "a": 3.637, "b": 5.451, "c": 5.584}, "minus_measured": {"volume": 0.84, "a": 0.135, "b": 0.072, "c": 0.063}, "volume_above_measured_percent": 6.4}, {"method": "r²SCAN", "program": "our DFT code", "values": {"volume": 12.96, "a": 3.488, "b": 5.389, "c": 5.514}, "minus_measured": {"volume": -0.04, "a": -0.014, "b": 0.01, "c": -0.007}, "volume_above_measured_percent": -0.3, "vCPU_hours": 0.052, "longest_run": "Our DFT code, r²SCAN single point (4 atoms, 180 k-points, spin-polarised): 10 s on 4 vCPUs (AMD EPYC)"}, {"method": "r²SCAN", "program": "VASP 6.6.1", "values": {"volume": 12.87, "a": 3.481, "b": 5.376, "c": 5.501}, "minus_measured": {"volume": -0.13, "a": -0.021, "b": -0.003, "c": -0.02}, "volume_above_measured_percent": -1.0}, {"method": "r²SCAN+D3", "program": "our DFT code", "values": {"volume": 12.66, "a": 3.439, "b": 5.375, "c": 5.479}, "minus_measured": {"volume": -0.34, "a": -0.063, "b": -0.004, "c": -0.042}, "volume_above_measured_percent": -2.6, "vCPU_hours": 0.047, "longest_run": "Our DFT code, r²SCAN+D3 relaxation (4 atoms, 180 k-points, 6 steps): 7 s on 4 vCPUs (AMD EPYC)"}, {"method": "r²SCAN+D4", "program": "our DFT code", "values": {"volume": 12.78, "a": 3.463, "b": 5.378, "c": 5.491}, "minus_measured": {"volume": -0.22, "a": -0.039, "b": -0.001, "c": -0.03}, "volume_above_measured_percent": -1.7, "vCPU_hours": 0.043, "longest_run": "Our DFT code, r²SCAN+D4 relaxation (4 atoms, 180 k-points, 5 steps): 7 s on 4 vCPUs (AMD EPYC)"}, {"method": "r²SCAN+rVV10", "program": "our DFT code", "values": {"volume": 12.6, "a": 3.426, "b": 5.375, "c": 5.473}, "minus_measured": {"volume": -0.4, "a": -0.076, "b": -0.004, "c": -0.048}, "volume_above_measured_percent": -3.1, "vCPU_hours": 0.077, "longest_run": "Our DFT code, r²SCAN+rVV10 relaxation (4 atoms, 180 k-points, 6 steps): 17 s on 4 vCPUs (AMD EPYC)"}, {"method": "SCAN", "program": "VASP 6.6.1", "values": {"volume": 12.67, "a": 3.454, "b": 5.356, "c": 5.478}, "minus_measured": {"volume": -0.33, "a": -0.048, "b": -0.023, "c": -0.043}, "volume_above_measured_percent": -2.6}, {"method": "r²SCAN, at 300 K with vibrations", "program": "Our DFT code; the learned potential PET-OMAD; the learned potential PET-MAD; the learned potential PET-OMat", "structure_from": "r²SCAN", "calculation": "quasi-harmonic phonons", "notes": ["Learned potentials only chose its wavevectors and screened its stability."], "values": {"volume": 13.53}, "details": {"volume": "and 12.96 without them"}, "minus_measured": {"volume": 0.53}, "vCPU_hours": 0.97, "longest_run": "Our DFT code, r²SCAN single point (8 atoms, 168 k-points): 22 s on 4 vCPUs (Intel Xeon)"}], "hybrid functionals": [{"method": "B3LYP", "program": "our DFT code", "values": {"volume": 13.66, "a": 3.607, "b": 5.415, "c": 5.596}, "minus_measured": {"volume": 0.66, "a": 0.105, "b": 0.036, "c": 0.075}, "volume_above_measured_percent": 5.1, "vCPU_hours": 0.49, "longest_run": "Our DFT code, B3LYP relaxation (4 atoms, 144 k-points, 5 steps): 70 s on 16 vCPUs (AMD EPYC)"}, {"method": "HSE06", "program": "our DFT code", "values": {"volume": 13.51, "a": 3.595, "b": 5.401, "c": 5.567}, "minus_measured": {"volume": 0.51, "a": 0.093, "b": 0.022, "c": 0.046}, "volume_above_measured_percent": 3.9, "vCPU_hours": 0.41, "longest_run": "Our DFT code, HSE06 relaxation (4 atoms, 144 k-points, 6 steps): 41 s on 16 vCPUs (AMD EPYC)"}, {"method": "HSE06+D3", "program": "our DFT code", "values": {"volume": 12.78, "a": 3.47, "b": 5.364, "c": 5.493}, "minus_measured": {"volume": -0.22, "a": -0.032, "b": -0.015, "c": -0.028}, "volume_above_measured_percent": -1.7, "vCPU_hours": 0.4, "longest_run": "Our DFT code, HSE06+D3 relaxation (4 atoms, 144 k-points, 5 steps): 42 s on 16 vCPUs (AMD EPYC)"}, {"method": "HSEsol", "program": "our DFT code", "values": {"volume": 12.95, "a": 3.517, "b": 5.355, "c": 5.502}, "minus_measured": {"volume": -0.05, "a": 0.015, "b": -0.024, "c": -0.019}, "volume_above_measured_percent": -0.4, "vCPU_hours": 0.26, "longest_run": "Our DFT code, HSEsol relaxation (4 atoms, 144 k-points, 5 steps): 30 s on 16 vCPUs (AMD EPYC)"}, {"method": "PBE0", "program": "our DFT code", "values": {"volume": 13.5, "a": 3.592, "b": 5.401, "c": 5.566}, "minus_measured": {"volume": 0.5, "a": 0.09, "b": 0.022, "c": 0.045}, "volume_above_measured_percent": 3.8, "vCPU_hours": 0.36, "longest_run": "Our DFT code, PBE0 relaxation (4 atoms, 144 k-points, 6 steps): 50 s on 16 vCPUs (Intel Xeon)"}, {"method": "r²SCAN0", "program": "our DFT code", "values": {"volume": 12.76, "a": 3.477, "b": 5.346, "c": 5.492}, "minus_measured": {"volume": -0.24, "a": -0.025, "b": -0.033, "c": -0.029}, "volume_above_measured_percent": -1.8, "vCPU_hours": 0.54, "longest_run": "Our DFT code, r²SCAN0 relaxation (4 atoms, 144 k-points, 5 steps): 67 s on 16 vCPUs (Intel Xeon)"}, {"method": "r²SCANh", "program": "our DFT code", "values": {"volume": 12.88, "a": 3.484, "b": 5.372, "c": 5.506}, "minus_measured": {"volume": -0.12, "a": -0.018, "b": -0.007, "c": -0.015}, "volume_above_measured_percent": -0.9, "vCPU_hours": 0.37, "longest_run": "Our DFT code, r²SCANh relaxation (4 atoms, 144 k-points, 4 steps): 46 s on 16 vCPUs (Intel Xeon)"}], "quantum Monte Carlo and coupled clusters": [{"method": "AFQMC", "program": "Our DFT code; VASP 6.6.1", "structure_from": "r²SCAN", "calculation": "AFQMC on the volume", "qualified_as": {"volume": "in a supercell of 12 atoms, carried to the infinite crystal by the RPA"}, "uncertainty_of_the_calculation": {"volume": 0.23}, "notes": ["Our DFT code calculated the energy by auxiliary-field quantum Monte Carlo (AFQMC) at 11.72, 12.96 and 14.32 Å³ per atom, in a supercell of 12 atoms at one k-point, with a basis made from PBEsol's orbitals. VASP carried it to the infinite crystal by the random-phase approximation (RPA) on Hartree–Fock orbitals. The cell's shape changes as it does under a slight pressure in r²SCAN. At each volume, r²SCAN relaxed the atoms."], "values": {"volume": 12.93}, "minus_measured": {"volume": -0.07}}]}, "without_a_value": [{"methods": ["OFR2 in VASP"], "why": "Our set-up doesn't run it."}, {"methods": ["r²SCAN-L in VASP"], "why": "Our set-up doesn't run it."}]}